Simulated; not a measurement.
{"formula": "Mo5Si3", "space_group": "I4/mcm", "property": "formation and cohesive energy", "units": {"formation energy": "eV per atom", "cohesive energy": "eV per atom"}, "notes": ["A measured enthalpy of formation is usually for about 298 K, and from the elements in their standard states. It includes zero-point motion and the heat that the compound and its elements take up from 0 K, which a calculated formation energy leaves out.", "The measured volume is a single paper's, mostly at room temperature, and other papers' can differ from it by 1 or 2%.", "The starting structure is a measured one from the Crystallography Open Database, with 16 atoms in the primitive cell.", "Each ground state has the lowest of a few collinear magnetic orders, which needn't be the real crystal's.", "A method without structure_from relaxed the crystal itself. Its time sums all of its runs on this crystal, with any search of magnetic orders. A method with structure_from starts from that ground state, whose runs its time leaves out, and so does one with relaxed_again_from, which then relaxes the crystal by its own method. Runs on elements and free atoms, which many crystals share, are mostly left out too. Machines differ, so like runs' times can differ severalfold. K-points are counted before symmetry."], "measured": [{"quantity": "enthalpy of formation", "value": -0.407, "conditions": "at 298 K, by combustion calorimetry, taken here to be of the form with space group I4/mcm", "source": "quoted by Czerny et al., Advanced Engineering Materials, 2024"}, {"quantity": "cohesive energy", "value": 6.42, "conditions": "as an enthalpy, which we made from the first enthalpy of formation above and the elements' measured enthalpies of atomisation at 298 K", "source": "for the elements, McBride et al., NASA Glenn Coefficients for Calculating Thermodynamic Properties of Individual Species, 2002; Cox et al., CODATA Key Values for Thermodynamics, 1989", "remark": "Vibrations, and the free atoms' spin–orbit coupling, usually put such a value below the cohesive energy that is calculated without them, most of all with light or with heavy elements."}], "calculated": {"learned potentials": [{"method": "MACE-MPA-0 (a learned potential that was trained on PBE), at its own relaxed structure and not DFT's", "program": "UPET 0.3.1; MACE 0.3.16; ASE 3.30", "values": {"formation energy": -0.417}, "minus_measured": {"formation energy": -0.01}, "vCPU_hours": 0.41, "longest_run": "The learned potentials MACE-MPA-0, PET-MAD, PET-OMat and PET-OMATPES, relaxation in each (12 atoms): 44 s on 4 vCPUs (Intel Xeon)", "time_is_shared_with": ["PET-MAD", "PET-OMATPES", "PET-OMat"]}, {"method": "PET-MAD (a learned potential that was trained on r²SCAN), at its own relaxed structure and not DFT's", "program": "UPET 0.3.1; MACE 0.3.16; ASE 3.30", "values": {"formation energy": -0.401}, "minus_measured": {"formation energy": 0.006}, "vCPU_hours": 0.41, "longest_run": "The learned potentials MACE-MPA-0, PET-MAD, PET-OMat and PET-OMATPES, relaxation in each (12 atoms): 44 s on 4 vCPUs (Intel Xeon)", "time_is_shared_with": ["PET-OMATPES", "PET-OMat", "MACE-MPA-0"]}, {"method": "PET-OMat (a learned potential that was trained on PBE), at its own relaxed structure and not DFT's", "program": "UPET 0.3.1; MACE 0.3.16; ASE 3.30", "values": {"formation energy": -0.4}, "minus_measured": {"formation energy": 0.007}, "vCPU_hours": 0.41, "longest_run": "The learned potentials MACE-MPA-0, PET-MAD, PET-OMat and PET-OMATPES, relaxation in each (12 atoms): 44 s on 4 vCPUs (Intel Xeon)", "time_is_shared_with": ["PET-MAD", "PET-OMATPES", "MACE-MPA-0"]}, {"method": "PET-OMATPES (a learned potential that was trained on r²SCAN), at its own relaxed structure and not DFT's", "program": "UPET 0.3.1; MACE 0.3.16; ASE 3.30", "values": {"formation energy": -0.391}, "minus_measured": {"formation energy": 0.016}, "vCPU_hours": 0.41, "longest_run": "The learned potentials MACE-MPA-0, PET-MAD, PET-OMat and PET-OMATPES, relaxation in each (12 atoms): 44 s on 4 vCPUs (Intel Xeon)", "time_is_shared_with": ["PET-MAD", "PET-OMat", "MACE-MPA-0"]}], "the local density approximation": [{"method": "LDA", "program": "our DFT code", "notes": ["Its PAW files were made for PBE, and in tests two programs' LDA formation energies typically differed by 0.01 eV per atom, and by 0.02 in oxides."], "values": {"formation energy": -0.452}, "minus_measured": {"formation energy": -0.045}, "volume_above_measured_percent": -2.6, "magnetic_order": "none", "vCPU_hours": 0.11, "longest_run": "Our DFT code, LDA relaxation (16 atoms, 160 k-points, 5 steps): 18 s on 4 vCPUs (AMD EPYC)"}], "GGAs": [{"method": "AM05", "program": "VASP 6.6.1", "values": {"formation energy": -0.494}, "minus_measured": {"formation energy": -0.087}, "volume_above_measured_percent": -1.4, "magnetic_order": "none"}, {"method": "BLYP", "program": "our DFT code", "values": {"formation energy": -0.183}, "minus_measured": {"formation energy": 0.224}, "volume_above_measured_percent": 5.9, "magnetic_order": "none", "vCPU_hours": 0.14, "longest_run": "Our DFT code, BLYP relaxation (16 atoms, 160 k-points, 5 steps): 20 s on 4 vCPUs (AMD EPYC)"}, {"method": "PBE", "program": "VASP 6.6.1", "values": {"formation energy": -0.399}, "minus_measured": {"formation energy": 0.008}, "volume_above_measured_percent": 1.7, "magnetic_order": "none"}, {"method": "PBE", "program": "our DFT code", "values": {"formation energy": -0.399}, "minus_measured": {"formation energy": 0.008}, "volume_above_measured_percent": 1.7, "magnetic_order": "none", "vCPU_hours": 0.18, "longest_run": "Our DFT code, PBE relaxation (16 atoms, 160 k-points, 5 steps): 18 s on 4 vCPUs (AMD EPYC)"}, {"method": "PBEsol", "program": "our DFT code", "values": {"formation energy": -0.458}, "minus_measured": {"formation energy": -0.051}, "volume_above_measured_percent": -0.9, "magnetic_order": "none", "vCPU_hours": 0.16, "longest_run": "Our DFT code, PBEsol relaxation (16 atoms, 160 k-points, 5 steps): 18 s on 4 vCPUs (AMD EPYC)"}, {"method": "PBEsol", "program": "VASP 6.6.1", "values": {"formation energy": -0.458}, "minus_measured": {"formation energy": -0.051}, "volume_above_measured_percent": -0.8, "magnetic_order": "none"}, {"method": "revPBE", "program": "our DFT code", "values": {"formation energy": -0.386}, "minus_measured": {"formation energy": 0.021}, "volume_above_measured_percent": 2.7, "magnetic_order": "none", "vCPU_hours": 0.13, "longest_run": "Our DFT code, revPBE relaxation (16 atoms, 160 k-points, 5 steps): 15 s on 4 vCPUs (AMD EPYC)"}, {"method": "RPBE", "program": "our DFT code", "values": {"formation energy": -0.381}, "minus_measured": {"formation energy": 0.026}, "volume_above_measured_percent": 3.1, "magnetic_order": "none", "vCPU_hours": 0.13, "longest_run": "Our DFT code, RPBE relaxation (16 atoms, 160 k-points, 5 steps): 20 s on 4 vCPUs (AMD EPYC)"}], "GGAs with dispersion forces": [{"method": "BEEF-vdW", "program": "VASP 6.6.1", "values": {"formation energy": -0.4}, "minus_measured": {"formation energy": 0.007}, "volume_above_measured_percent": 1.8, "magnetic_order": "none"}, {"method": "optB86b-vdW", "program": "VASP 6.6.1", "values": {"formation energy": -0.38}, "minus_measured": {"formation energy": 0.027}, "volume_above_measured_percent": 0.8, "magnetic_order": "none"}, {"method": "optB88-vdW", "program": "VASP 6.6.1", "values": {"formation energy": -0.303}, "minus_measured": {"formation energy": 0.104}, "volume_above_measured_percent": 2.3, "magnetic_order": "none"}, {"method": "PBE+D3", "program": "our DFT code", "values": {"formation energy": -0.479}, "minus_measured": {"formation energy": -0.072}, "volume_above_measured_percent": -1.4, "magnetic_order": "none", "vCPU_hours": 0.17, "longest_run": "Our DFT code, PBE+D3 relaxation (16 atoms, 160 k-points, 5 steps): 16 s on 4 vCPUs (AMD EPYC)"}, {"method": "rev-vdW-DF2", "program": "VASP 6.6.1", "values": {"formation energy": -0.377}, "minus_measured": {"formation energy": 0.03}, "volume_above_measured_percent": 0.9, "magnetic_order": "none"}, {"method": "revPBE+D3", "program": "our DFT code", "values": {"formation energy": -0.547}, "minus_measured": {"formation energy": -0.14}, "volume_above_measured_percent": -3.2, "magnetic_order": "none", "vCPU_hours": 0.14, "longest_run": "Our DFT code, revPBE+D3 relaxation (16 atoms, 160 k-points, 5 steps): 17 s on 4 vCPUs (AMD EPYC)"}, {"method": "rVV10", "program": "VASP 6.6.1", "values": {"formation energy": -0.313}, "minus_measured": {"formation energy": 0.094}, "volume_above_measured_percent": 3.5, "magnetic_order": "none"}, {"method": "vdW-DF-cx", "program": "VASP 6.6.1", "values": {"formation energy": -0.417}, "minus_measured": {"formation energy": -0.01}, "volume_above_measured_percent": -0.1, "magnetic_order": "none"}, {"method": "vdW-DF2", "program": "VASP 6.6.1", "values": {"formation energy": -0.135}, "minus_measured": {"formation energy": 0.272}, "volume_above_measured_percent": 7.6, "magnetic_order": "none"}, {"method": "vdW-DF3-opt2", "program": "VASP 6.6.1", "values": {"formation energy": -0.382}, "minus_measured": {"formation energy": 0.025}, "volume_above_measured_percent": 0.6, "magnetic_order": "none"}, {"method": "BEEF-vdW, with its ensemble's spread", "program": "VASP 6.6.1", "relaxed_again_from": "r²SCAN", "uncertainty_of_the_calculation": {"formation energy": 0.17}, "values": {"formation energy": -0.4}, "minus_measured": {"formation energy": 0.007}}], "meta-GGAs": [{"method": "LAK", "program": "VASP 6.6.1", "values": {"formation energy": -0.37}, "minus_measured": {"formation energy": 0.037}, "volume_above_measured_percent": 2.9, "magnetic_order": "none"}, {"method": "MS2", "program": "VASP 6.6.1", "values": {"formation energy": -0.312}, "minus_measured": {"formation energy": 0.095}, "volume_above_measured_percent": -0.3, "magnetic_order": "none"}, {"method": "OFR2", "program": "VASP 6.6.1", "notes": ["In our tests this functional took one or more elements, which it isn't run on, to energies that seem too low by over 0.1 eV per atom. A compound could do the same."], "values": {"formation energy": -0.377}, "minus_measured": {"formation energy": 0.03}, "volume_above_measured_percent": -0.6, "magnetic_order": "none"}, {"method": "revTPSS", "program": "VASP 6.6.1", "notes": ["In our tests this functional took one or more elements, which it isn't run on, to energies that seem too low by over 0.1 eV per atom. A compound could do the same."], "values": {"formation energy": -0.494}, "minus_measured": {"formation energy": -0.087}, "volume_above_measured_percent": -0.6, "magnetic_order": "none"}, {"method": "r²SCAN", "program": "our DFT code", "values": {"formation energy": -0.399, "cohesive energy": 5.67}, "minus_measured": {"formation energy": 0.008, "cohesive energy": -0.75}, "volume_above_measured_percent": 0.3, "magnetic_order": "none", "vCPU_hours": 0.35, "longest_run": "Our DFT code, r²SCAN single point (32 atoms, 80 k-points, spin-polarised, light settings): 32 s on 4 vCPUs (AMD EPYC 9R45)"}, {"method": "r²SCAN", "program": "VASP 6.6.1", "values": {"formation energy": -0.399, "cohesive energy": 5.66}, "minus_measured": {"formation energy": 0.008, "cohesive energy": -0.76}, "volume_above_measured_percent": 0.3, "magnetic_order": "none"}, {"method": "r²SCAN", "program": "ABINIT 10.8.3", "values": {"formation energy": -0.397}, "minus_measured": {"formation energy": 0.01}, "volume_above_measured_percent": 0.6, "magnetic_order": "none"}, {"method": "r²SCAN+D3", "program": "our DFT code", "values": {"formation energy": -0.44}, "minus_measured": {"formation energy": -0.033}, "volume_above_measured_percent": -1.0, "magnetic_order": "none", "vCPU_hours": 0.18, "longest_run": "Our DFT code, r²SCAN+D3 single point (16 atoms, 160 k-points, spin-polarised, light settings): 12 s on 4 vCPUs (AMD EPYC)"}, {"method": "r²SCAN+D4", "program": "our DFT code", "values": {"formation energy": -0.43}, "minus_measured": {"formation energy": -0.023}, "volume_above_measured_percent": -0.4, "magnetic_order": "none", "vCPU_hours": 0.44, "longest_run": "Our DFT code, r²SCAN+D4 single point (32 atoms, 80 k-points, spin-polarised, light settings): 20 s on 16 vCPUs (AMD EPYC)"}, {"method": "r²SCAN+rVV10", "program": "our DFT code", "values": {"formation energy": -0.411, "cohesive energy": 5.97}, "minus_measured": {"formation energy": -0.004, "cohesive energy": -0.45}, "volume_above_measured_percent": -0.2, "magnetic_order": "none", "vCPU_hours": 0.68, "longest_run": "Our DFT code, r²SCAN+rVV10 single point with band energies (16 atoms, 192 k-points, bands at 129 k-points): 22 s on 16 vCPUs (Intel Xeon)"}, {"method": "r²SCAN-L", "program": "VASP 6.6.1", "notes": ["In our tests this functional took one or more elements, which it isn't run on, to energies that seem too low by over 0.1 eV per atom. A compound could do the same."], "values": {"formation energy": -0.334}, "minus_measured": {"formation energy": 0.073}, "volume_above_measured_percent": 1.0, "magnetic_order": "none"}, {"method": "SCAN", "program": "VASP 6.6.1", "values": {"formation energy": -0.363}, "minus_measured": {"formation energy": 0.044}, "volume_above_measured_percent": -0.4, "magnetic_order": "none"}], "hybrid functionals": [{"method": "B3LYP", "program": "our DFT code", "values": {"formation energy": -0.215}, "minus_measured": {"formation energy": 0.192}, "volume_above_measured_percent": 2.5, "magnetic_order": "none", "vCPU_hours": 4.5, "longest_run": "Our DFT code, B3LYP relaxation (16 atoms, 81 k-points, 5 steps): 6.1 min on 16 vCPUs (AMD EPYC)"}, {"method": "HSE06", "program": "our DFT code", "values": {"formation energy": -0.409}, "minus_measured": {"formation energy": -0.002}, "volume_above_measured_percent": -1.0, "magnetic_order": "none", "vCPU_hours": 3.0, "longest_run": "Our DFT code, HSE06 relaxation (16 atoms, 81 k-points, 5 steps): 3.4 min on 16 vCPUs (AMD EPYC)"}, {"method": "HSE06", "program": "VASP 6.6.1", "values": {"formation energy": -0.411}, "minus_measured": {"formation energy": -0.004}, "volume_above_measured_percent": -1.0, "magnetic_order": "ferromagnetic, too faint to trust"}, {"method": "HSE06+D3", "program": "our DFT code", "values": {"formation energy": -0.507}, "minus_measured": {"formation energy": -0.1}, "volume_above_measured_percent": -4.7, "magnetic_order": "none", "vCPU_hours": 3.0, "longest_run": "Our DFT code, HSE06+D3 relaxation (16 atoms, 81 k-points, 5 steps): 3.3 min on 16 vCPUs (AMD EPYC)"}, {"method": "HSEsol", "program": "our DFT code", "values": {"formation energy": -0.443}, "minus_measured": {"formation energy": -0.036}, "volume_above_measured_percent": -2.6, "magnetic_order": "none", "vCPU_hours": 6.3, "longest_run": "Our DFT code, HSEsol relaxation (16 atoms, 81 k-points, 5 steps): 10 min on 16 vCPUs (Intel Xeon)"}, {"method": "PBE0", "program": "our DFT code", "values": {"formation energy": -0.412}, "minus_measured": {"formation energy": -0.005}, "volume_above_measured_percent": -1.1, "magnetic_order": "none", "vCPU_hours": 3.8, "longest_run": "Our DFT code, PBE0 single point (16 atoms, 81 k-points, spin-polarised): 5.3 min on 16 vCPUs (AMD EPYC)"}, {"method": "r²SCAN0", "program": "our DFT code", "values": {"formation energy": -0.422}, "minus_measured": {"formation energy": -0.015}, "volume_above_measured_percent": -1.4, "magnetic_order": "ferromagnetic", "vCPU_hours": 16, "longest_run": "Our DFT code, r²SCAN0 single point (16 atoms, 81 k-points, spin-polarised): 25 min on 16 vCPUs (AMD EPYC)"}, {"method": "r²SCANh", "program": "our DFT code", "values": {"formation energy": -0.41}, "minus_measured": {"formation energy": -0.003}, "volume_above_measured_percent": -0.6, "magnetic_order": "none", "vCPU_hours": 3.4, "longest_run": "Our DFT code, r²SCANh relaxation (16 atoms, 81 k-points, 6 steps): 5.0 min on 16 vCPUs (AMD EPYC)"}], "the RPA": [{"method": "RPA", "program": "VASP 6.6.1", "structure_from": "r²SCAN", "uncertainty_of_the_calculation": {"formation energy": 0.03, "cohesive energy": 0.08}, "notes": ["The RPA's orbitals, r²SCAN's and not PBEsol's, were chosen here partly because they matched measured energies and volumes slightly better, in tests that may have included this crystal."], "values": {"formation energy": -0.36, "cohesive energy": 6.0}, "minus_measured": {"formation energy": 0.05, "cohesive energy": -0.42}}]}, "without_a_value": [{"methods": ["PBE+U in our DFT code"], "why": "Our set-up doesn't run it: PBE+U's Hubbard U and elements' energies were fitted to oxides, and don't hold in an alloy."}, {"methods": ["AFQMC on cohesion, on r²SCAN in our DFT code"], "why": "Our set-up doesn't run it: As it's set up here, AFQMC walks closed shells at one k-point, so it takes only an insulator without moments, and this crystal isn't one."}, {"methods": ["diffusion Monte Carlo on cohesion, on r²SCAN in our DFT code"], "why": "Our set-up doesn't run it: As it's set up here, diffusion Monte Carlo takes only an insulator without moments, and this crystal isn't one."}]}